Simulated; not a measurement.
{"formula": "Cu3Sn", "space_group": "Cmcm", "property": "cell", "units": {"volume": "Å³ per atom", "a": "Å", "b": "Å", "c": "Å"}, "notes": ["The measured volume is a single paper's, mostly at room temperature, and other papers' can differ from it by 1 or 2%.", "A calculated cell leaves out zero-point and thermal expansion, unless its method names them.", "The starting structure is a measured one from the Crystallography Open Database, with 40 atoms in the primitive cell.", "A method without structure_from relaxed the crystal itself. Its time sums all of its runs on this crystal, with any search of magnetic orders. A method with structure_from starts from that ground state, whose runs its time leaves out, and so does one with relaxed_again_from, which then relaxes the crystal by its own method. Runs on elements and free atoms, which many crystals share, are mostly left out too. Machines differ, so like runs' times can differ severalfold. K-points are counted before symmetry."], "measured": [{"quantity": "volume", "value": 14.29, "conditions": "at 293 K", "source": "Müller and Lidin, Acta Crystallographica B, 2014; COD 2310774"}, {"quantity": "a", "value": 5.52, "conditions": "at 293 K", "source": "Müller and Lidin, Acta Crystallographica B, 2014; COD 2310774"}, {"quantity": "b", "value": 47.79, "conditions": "at 293 K", "source": "Müller and Lidin, Acta Crystallographica B, 2014; COD 2310774"}, {"quantity": "c", "value": 4.333, "conditions": "at 293 K", "source": "Müller and Lidin, Acta Crystallographica B, 2014; COD 2310774"}], "calculated": {"learned potentials": [{"method": "MACE-MPA-0 (a learned potential that was trained on PBE), at its own relaxed structure and not DFT's", "program": "UPET 0.3.1; MACE 0.3.16; ASE 3.30", "calculation": "a look by learned potentials", "values": {"volume": 14.44}, "minus_measured": {"volume": 0.15}, "vCPU_hours": 0.61, "longest_run": "The learned potentials MACE-MPA-0, PET-MAD, PET-OMat and PET-OMATPES, relaxation in each (40 atoms): 43 s on 4 vCPUs (AMD EPYC)", "time_is_shared_with": ["PET-MAD", "PET-OMATPES", "PET-OMat"]}, {"method": "PET-MAD (a learned potential that was trained on r²SCAN), at its own relaxed structure and not DFT's", "program": "UPET 0.3.1; MACE 0.3.16; ASE 3.30", "calculation": "a look by learned potentials", "values": {"volume": 14.03}, "minus_measured": {"volume": -0.26}, "vCPU_hours": 0.61, "longest_run": "The learned potentials MACE-MPA-0, PET-MAD, PET-OMat and PET-OMATPES, relaxation in each (40 atoms): 43 s on 4 vCPUs (AMD EPYC)", "time_is_shared_with": ["PET-OMATPES", "PET-OMat", "MACE-MPA-0"]}, {"method": "PET-OMat (a learned potential that was trained on PBE), at its own relaxed structure and not DFT's", "program": "UPET 0.3.1; MACE 0.3.16; ASE 3.30", "calculation": "a look by learned potentials", "values": {"volume": 14.48}, "minus_measured": {"volume": 0.19}, "vCPU_hours": 0.61, "longest_run": "The learned potentials MACE-MPA-0, PET-MAD, PET-OMat and PET-OMATPES, relaxation in each (40 atoms): 43 s on 4 vCPUs (AMD EPYC)", "time_is_shared_with": ["PET-MAD", "PET-OMATPES", "MACE-MPA-0"]}, {"method": "PET-OMATPES (a learned potential that was trained on r²SCAN), at its own relaxed structure and not DFT's", "program": "UPET 0.3.1; MACE 0.3.16; ASE 3.30", "calculation": "a look by learned potentials", "values": {"volume": 14.01}, "minus_measured": {"volume": -0.28}, "vCPU_hours": 0.61, "longest_run": "The learned potentials MACE-MPA-0, PET-MAD, PET-OMat and PET-OMATPES, relaxation in each (40 atoms): 43 s on 4 vCPUs (AMD EPYC)", "time_is_shared_with": ["PET-MAD", "PET-OMat", "MACE-MPA-0"]}], "the local density approximation": [{"method": "LDA", "program": "our DFT code", "values": {"volume": 13.34, "a": 5.383, "b": 47.263, "c": 4.196}, "minus_measured": {"volume": -0.95, "a": -0.137, "b": -0.527, "c": -0.137}, "volume_above_measured_percent": -6.6, "vCPU_hours": 2.0, "longest_run": "Our DFT code, LDA relaxation (40 atoms, 192 k-points, 5 steps): 98 s on 16 vCPUs (AMD EPYC)"}], "GGAs": [{"method": "AM05", "program": "VASP 6.6.1", "values": {"volume": 13.78, "a": 5.436, "b": 47.473, "c": 4.271}, "minus_measured": {"volume": -0.51, "a": -0.084, "b": -0.317, "c": -0.062}, "volume_above_measured_percent": -3.6}, {"method": "BLYP", "program": "our DFT code", "values": {"volume": 15.98, "a": 5.661, "b": 52.509, "c": 4.302}, "minus_measured": {"volume": 1.69, "a": 0.141, "b": 4.719, "c": -0.031}, "volume_above_measured_percent": 11.9, "vCPU_hours": 4.7, "longest_run": "Our DFT code, BLYP relaxation (40 atoms, 70 k-points, 12 steps): 2.3 min on 16 vCPUs (AMD EPYC)"}, {"method": "PBE", "program": "VASP 6.6.1", "values": {"volume": 14.63, "a": 5.567, "b": 48.707, "c": 4.317}, "minus_measured": {"volume": 0.34, "a": 0.047, "b": 0.917, "c": -0.016}, "volume_above_measured_percent": 2.4}, {"method": "PBE", "program": "our DFT code", "values": {"volume": 14.6, "a": 5.538, "b": 48.61, "c": 4.339}, "minus_measured": {"volume": 0.31, "a": 0.018, "b": 0.82, "c": 0.006}, "volume_above_measured_percent": 2.2, "vCPU_hours": 1.8, "longest_run": "Our DFT code, PBE relaxation (40 atoms, 144 k-points, 5 steps): 1.7 min on 16 vCPUs (AMD EPYC)"}, {"method": "PBEsol", "program": "our DFT code", "values": {"volume": 13.82, "a": 5.447, "b": 47.765, "c": 4.25}, "minus_measured": {"volume": -0.47, "a": -0.073, "b": -0.025, "c": -0.083}, "volume_above_measured_percent": -3.3, "vCPU_hours": 1.9, "longest_run": "Our DFT code, PBEsol single point (40 atoms, 30 k-points, spin-polarised): 90 s on 4 vCPUs (AMD EPYC)"}, {"method": "PBEsol", "program": "VASP 6.6.1", "values": {"volume": 13.82, "a": 5.442, "b": 47.609, "c": 4.268}, "minus_measured": {"volume": -0.47, "a": -0.078, "b": -0.181, "c": -0.065}, "volume_above_measured_percent": -3.3}, {"method": "revPBE", "program": "our DFT code", "values": {"volume": 14.96, "a": 5.584, "b": 49.106, "c": 4.366}, "minus_measured": {"volume": 0.67, "a": 0.064, "b": 1.316, "c": 0.033}, "volume_above_measured_percent": 4.7, "vCPU_hours": 1.7, "longest_run": "Our DFT code, revPBE single point with band energies (40 atoms, 70 k-points, bands at 95 k-points): 90 s on 16 vCPUs (Intel Xeon)"}, {"method": "RPBE", "program": "our DFT code", "values": {"volume": 15.11, "a": 5.601, "b": 49.271, "c": 4.38}, "minus_measured": {"volume": 0.82, "a": 0.081, "b": 1.481, "c": 0.047}, "volume_above_measured_percent": 5.8, "vCPU_hours": 1.8, "longest_run": "Our DFT code, RPBE single point with band energies (40 atoms, 70 k-points, bands at 95 k-points): 89 s on 16 vCPUs (AMD EPYC)"}], "GGAs with dispersion forces": [{"method": "BEEF-vdW", "program": "VASP 6.6.1", "values": {"volume": 15.03, "a": 5.61, "b": 49.122, "c": 4.363}, "minus_measured": {"volume": 0.74, "a": 0.09, "b": 1.332, "c": 0.03}, "volume_above_measured_percent": 5.2}, {"method": "optB86b-vdW", "program": "VASP 6.6.1", "values": {"volume": 14.26, "a": 5.52, "b": 48.268, "c": 4.282}, "minus_measured": {"volume": -0.03, "a": 0.0, "b": 0.478, "c": -0.051}, "volume_above_measured_percent": -0.2}, {"method": "optB88-vdW", "program": "VASP 6.6.1", "values": {"volume": 14.69, "a": 5.581, "b": 49.043, "c": 4.293}, "minus_measured": {"volume": 0.4, "a": 0.061, "b": 1.253, "c": -0.04}, "volume_above_measured_percent": 2.8}, {"method": "PBE+D3", "program": "our DFT code", "values": {"volume": 13.83, "a": 5.447, "b": 47.596, "c": 4.268}, "minus_measured": {"volume": -0.46, "a": -0.073, "b": -0.194, "c": -0.065}, "volume_above_measured_percent": -3.2, "vCPU_hours": 1.6, "longest_run": "Our DFT code, PBE+D3 single point (40 atoms, 30 k-points, spin-polarised): 87 s on 4 vCPUs (AMD EPYC)"}, {"method": "rev-vdW-DF2", "program": "VASP 6.6.1", "values": {"volume": 14.37, "a": 5.536, "b": 48.447, "c": 4.286}, "minus_measured": {"volume": 0.08, "a": 0.016, "b": 0.657, "c": -0.047}, "volume_above_measured_percent": 0.6}, {"method": "revPBE+D3", "program": "our DFT code", "values": {"volume": 13.48, "a": 5.401, "b": 46.971, "c": 4.251}, "minus_measured": {"volume": -0.81, "a": -0.119, "b": -0.819, "c": -0.082}, "volume_above_measured_percent": -5.6, "vCPU_hours": 1.2, "longest_run": "Our DFT code, revPBE+D3 single point (40 atoms, 30 k-points, spin-polarised): 87 s on 4 vCPUs (AMD EPYC)"}, {"method": "rVV10", "program": "VASP 6.6.1", "values": {"volume": 14.94, "a": 5.602, "b": 49.316, "c": 4.325}, "minus_measured": {"volume": 0.65, "a": 0.082, "b": 1.526, "c": -0.008}, "volume_above_measured_percent": 4.5}, {"method": "vdW-DF-cx", "program": "VASP 6.6.1", "values": {"volume": 14.0, "a": 5.487, "b": 47.863, "c": 4.266}, "minus_measured": {"volume": -0.29, "a": -0.033, "b": 0.073, "c": -0.067}, "volume_above_measured_percent": -2.0}, {"method": "vdW-DF2", "program": "VASP 6.6.1", "values": {"volume": 17.02}, "minus_measured": {"volume": 2.73}, "volume_above_measured_percent": 19.1}, {"method": "vdW-DF3-opt2", "program": "VASP 6.6.1", "values": {"volume": 14.3, "a": 5.528, "b": 48.373, "c": 4.279}, "minus_measured": {"volume": 0.01, "a": 0.008, "b": 0.583, "c": -0.054}, "volume_above_measured_percent": 0.1}], "meta-GGAs": [{"method": "LAK", "program": "VASP 6.6.1", "values": {"volume": 14.99, "a": 5.607, "b": 48.832, "c": 4.379}, "minus_measured": {"volume": 0.7, "a": 0.087, "b": 1.042, "c": 0.046}, "volume_above_measured_percent": 4.9}, {"method": "OFR2", "program": "VASP 6.6.1", "values": {"volume": 13.83, "a": 5.449, "b": 47.722, "c": 4.256}, "minus_measured": {"volume": -0.46, "a": -0.071, "b": -0.068, "c": -0.077}, "volume_above_measured_percent": -3.2}, {"method": "r²SCAN", "program": "our DFT code", "values": {"volume": 14.03, "a": 5.482, "b": 47.904, "c": 4.274}, "minus_measured": {"volume": -0.26, "a": -0.038, "b": 0.114, "c": -0.059}, "volume_above_measured_percent": -1.8, "vCPU_hours": 1.7, "longest_run": "Our DFT code, r²SCAN single point with band energies (40 atoms, 84 k-points, bands at 95 k-points): 66 s on 16 vCPUs (AMD EPYC)"}, {"method": "r²SCAN", "program": "VASP 6.6.1", "values": {"volume": 14.02, "a": 5.5, "b": 47.819, "c": 4.265}, "minus_measured": {"volume": -0.27, "a": -0.02, "b": 0.029, "c": -0.068}, "volume_above_measured_percent": -1.9}, {"method": "r²SCAN+D3", "program": "our DFT code", "values": {"volume": 13.69, "a": 5.437, "b": 47.376, "c": 4.253}, "minus_measured": {"volume": -0.6, "a": -0.083, "b": -0.414, "c": -0.08}, "volume_above_measured_percent": -4.2, "vCPU_hours": 2.2, "longest_run": "Our DFT code, r²SCAN+D3 single point with band energies (40 atoms, 84 k-points, bands at 97 k-points): 92 s on 16 vCPUs (Intel Xeon)"}, {"method": "r²SCAN+D4", "program": "our DFT code", "values": {"volume": 13.83, "a": 5.455, "b": 47.584, "c": 4.262}, "minus_measured": {"volume": -0.46, "a": -0.065, "b": -0.206, "c": -0.071}, "volume_above_measured_percent": -3.2, "vCPU_hours": 2.7, "longest_run": "Our DFT code, r²SCAN+D4 single point with band energies (40 atoms, 84 k-points, bands at 95 k-points): 1.8 min on 16 vCPUs (Intel Xeon)"}, {"method": "r²SCAN+rVV10", "program": "our DFT code", "values": {"volume": 13.83, "a": 5.455, "b": 47.595, "c": 4.261}, "minus_measured": {"volume": -0.46, "a": -0.065, "b": -0.195, "c": -0.072}, "volume_above_measured_percent": -3.2, "vCPU_hours": 2.6, "longest_run": "Our DFT code, r²SCAN+rVV10 relaxation (40 atoms, 196 k-points, 4 steps): 1.8 min on 16 vCPUs (Intel Xeon)"}, {"method": "SCAN", "program": "VASP 6.6.1", "values": {"volume": 13.89, "a": 5.496, "b": 47.731, "c": 4.236}, "minus_measured": {"volume": -0.4, "a": -0.024, "b": -0.059, "c": -0.097}, "volume_above_measured_percent": -2.8}], "hybrid functionals": [{"method": "B3LYP", "program": "our DFT code", "values": {"volume": 15.25, "a": 5.5, "b": 49.972, "c": 4.439}, "minus_measured": {"volume": 0.96, "a": -0.02, "b": 2.182, "c": 0.106}, "volume_above_measured_percent": 6.7, "vCPU_hours": 11, "longest_run": "Our DFT code, B3LYP relaxation (40 atoms, 12 k-points, 7 steps): 18 min on 32 vCPUs (AMD EPYC)"}, {"method": "HSE06", "program": "our DFT code", "values": {"volume": 14.37, "a": 5.397, "b": 48.746, "c": 4.371}, "minus_measured": {"volume": 0.08, "a": -0.123, "b": 0.956, "c": 0.038}, "volume_above_measured_percent": 0.6, "vCPU_hours": 14, "longest_run": "Our DFT code, HSE06 relaxation (40 atoms, 12 k-points, 8 steps): 20 min on 32 vCPUs (AMD EPYC)"}, {"method": "HSE06+D3", "program": "our DFT code", "values": {"volume": 13.43, "a": 5.279, "b": 47.553, "c": 4.279}, "minus_measured": {"volume": -0.86, "a": -0.241, "b": -0.237, "c": -0.054}, "volume_above_measured_percent": -6.0, "vCPU_hours": 11, "longest_run": "Our DFT code, HSE06+D3 relaxation (40 atoms, 12 k-points, 7 steps): 16 min on 32 vCPUs (AMD EPYC)"}, {"method": "HSEsol", "program": "our DFT code", "values": {"volume": 13.82, "a": 5.325, "b": 48.159, "c": 4.312}, "minus_measured": {"volume": -0.47, "a": -0.195, "b": 0.369, "c": -0.021}, "volume_above_measured_percent": -3.3, "vCPU_hours": 11, "longest_run": "Our DFT code, HSEsol relaxation (40 atoms, 12 k-points, 6 steps): 17 min on 32 vCPUs (Intel Xeon)"}, {"method": "PBE0", "program": "our DFT code", "values": {"volume": 14.33, "a": 5.391, "b": 48.69, "c": 4.368}, "minus_measured": {"volume": 0.04, "a": -0.129, "b": 0.9, "c": 0.035}, "volume_above_measured_percent": 0.3, "vCPU_hours": 51, "longest_run": "Our DFT code, PBE0 relaxation (40 atoms, 12 k-points, 8 steps): 93 min on 32 vCPUs (Intel Xeon)"}, {"method": "r²SCAN0", "program": "our DFT code", "values": {"volume": 14.02, "a": 5.353, "b": 48.36, "c": 4.333}, "minus_measured": {"volume": -0.27, "a": -0.167, "b": 0.57, "c": 0.0}, "volume_above_measured_percent": -1.9, "vCPU_hours": 38, "longest_run": "Our DFT code, r²SCAN0 relaxation (40 atoms, 12 k-points, 8 steps): 68 min on 32 vCPUs (AMD EPYC)"}, {"method": "r²SCANh", "program": "our DFT code", "values": {"volume": 13.99, "a": 5.344, "b": 48.457, "c": 4.321}, "minus_measured": {"volume": -0.3, "a": -0.176, "b": 0.667, "c": -0.012}, "volume_above_measured_percent": -2.1, "vCPU_hours": 17, "longest_run": "Our DFT code, r²SCANh relaxation (40 atoms, 12 k-points, 8 steps): 29 min on 32 vCPUs (Intel Xeon)"}]}, "without_a_value": [{"methods": ["r²SCAN in ABINIT"], "why": "It gave no result. Our own script stopped ABINIT's run of band energies, because its log had been silent for 30 minutes. But ABINIT logs only the first k-point of such a run, so it was probably still working. That is listed as an error, though the stop was ours."}, {"methods": ["revTPSS in VASP"], "why": "Our set-up doesn't run it."}, {"methods": ["MS2 in VASP"], "why": "It gave no result. The electrons did not reach self-consistency."}, {"methods": ["r²SCAN-L in VASP"], "why": "Our set-up doesn't run it."}]}